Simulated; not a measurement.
{"formula": "Y", "space_group": "P6_3/mmc", "property": "heat capacity and entropy", "units": {"heat capacity": "J/(K·mol of atoms)", "standard entropy": "J/(K·mol of atoms)"}, "notes": ["A measured heat capacity is at constant pressure, and so tends to lie above one at constant volume. It also includes any share of the spins and of the conduction electrons.", "A measured entropy includes any share of the spins and of the conduction electrons, and what expansion adds, which a value at a fixed volume leaves out.", "The starting structure is a measured one from the Crystallography Open Database, with 2 atoms in the primitive cell.", "Each ground state has the lowest of a few collinear magnetic orders, which needn't be the real crystal's.", "A method without structure_from relaxed the crystal itself. Its time sums all of its runs on this crystal, with any search of magnetic orders. A method with structure_from starts from that ground state, whose runs its time leaves out, and so does one with relaxed_again_from, which then relaxes the crystal by its own method. Runs on elements and free atoms, which many crystals share, are mostly left out too. Machines differ, so like runs' times can differ severalfold. K-points are counted before symmetry."], "measured": [{"quantity": "heat capacity", "value": 26.57, "conditions": "at 298 K, by drop calorimetry", "source": "Berg et al., Ames Laboratory Contribution No. 1058, 1961"}, {"quantity": "standard entropy", "value": 44.4, "conditions": "at 298 K", "source": "quoted by the CRC Handbook of Chemistry and Physics, 2000"}], "calculated": {"learned potentials": [{"method": "PET-OMat, quasi-harmonic to first order, at constant pressure, on a structure that the potential relaxed and DFT didn't, at 300 K", "program": "the learned potential PET-OMat", "relaxed_again_from": "r²SCAN", "calculation": "quasi-harmonic phonons in a learned potential", "values": {"heat capacity": 24.6}, "minus_measured": {"heat capacity": -2.0}, "vCPU_hours": 0.034, "longest_run": "The learned potential PET-OMat, relaxation, and quasi-harmonic phonons in supercells (2-atom unit cell): 22 s on 4 vCPUs (AMD EPYC)"}], "GGAs": [{"method": "PBEsol, quasi-harmonic to first order, at constant pressure, with the electrons' part, if any, at 300 K, on the crystal relaxed again in that", "program": "The DFT code; the learned potential PET-OMAD; the learned potential PET-MAD; the learned potential PET-OMat", "relaxed_again_from": "r²SCAN", "calculation": "quasi-harmonic phonons", "notes": ["Learned potentials only chose its wavevectors and screened its stability."], "values": {"heat capacity": 25.8}, "minus_measured": {"heat capacity": -0.8}, "vCPU_hours": 0.3, "longest_run": "PBEsol single point (8 atoms, 126 k-points): 16 s on 4 vCPUs (AMD EPYC)"}], "meta-GGAs": [{"method": "r²SCAN, quasi-harmonic to first order, at constant pressure, with the electrons' part, if any, at 300 K", "program": "The DFT code; the learned potential PET-OMat", "structure_from": "r²SCAN", "calculation": "quasi-harmonic phonons", "magnetic_order_of_its_ground_state": "ferromagnetic", "notes": ["Learned potentials only chose its wavevectors and screened its stability."], "values": {"heat capacity": 25.2}, "minus_measured": {"heat capacity": -1.4}, "vCPU_hours": 3.3, "longest_run": "r²SCAN single point (8 atoms, 120 k-points, spin-polarised): 88 s on 16 vCPUs (Intel Xeon)"}]}, "without_a_value": [{"methods": ["quasi-harmonic phonons in a learned potential (potential: PET-MAD), on r²SCAN"], "why": "Our set-up doesn't run it: PET-MAD learned from calculations without spin."}, {"methods": ["quasi-harmonic phonons in a learned potential (potential: PET-OMAD), on r²SCAN"], "why": "Our set-up doesn't run it: PET-OMAD learned from calculations without spin."}]}